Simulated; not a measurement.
{"formula": "NaBr", "space_group": "Fm-3m", "property": "sound and Debye temperature", "units": {"longitudinal speed of sound": "km/s", "transverse speed of sound": "km/s", "Debye temperature": "K"}, "notes": ["The starting structure is a measured one from the Crystallography Open Database, with 2 atoms in the primitive cell.", "A method without structure_from relaxed the crystal itself. Its time sums all of its runs on this crystal, with any search of magnetic orders. A method with structure_from starts from that ground state, whose runs its time leaves out, and so does one with relaxed_again_from, which then relaxes the crystal by its own method. Runs on elements and free atoms, which many crystals share, are mostly left out too. Machines differ, so like runs' times can differ severalfold. K-points are counted before symmetry."], "measured": [{"quantity": "longitudinal speed of sound", "value": 3.28, "conditions": "at 298 K", "source": "quoted by Belomestnykh, 2004"}, {"quantity": "transverse speed of sound", "value": 1.89, "conditions": "at 298 K", "source": "quoted by Belomestnykh, 2004"}, {"quantity": "Debye temperature", "value": 225, "conditions": "from elastic constants at 4.2 K", "source": "Lewis et al., Physical Review, 1967"}], "calculated": {"the local density approximation": [{"method": "LDA, from the elastic constants", "program": "our DFT code", "structure_from": "LDA", "calculation": "Christoffel's equation for sound", "values": {"longitudinal speed of sound": 3.59, "transverse speed of sound": 2.01, "Debye temperature": 226}, "minus_measured": {"longitudinal speed of sound": 0.31, "transverse speed of sound": 0.12, "Debye temperature": 1}, "vCPU_hours": 0.0022, "longest_run": "Our DFT code, LDA relaxation in a fixed cell for the elastic constants (2 atoms, 7×7×7 k-mesh, 1 step): 1 s on 4 vCPUs (Intel Xeon)"}], "GGAs": [{"method": "AM05, from the elastic constants", "program": "VASP 6.6.1", "structure_from": "AM05", "calculation": "Christoffel's equation for sound", "values": {"longitudinal speed of sound": 3.25, "transverse speed of sound": 1.87, "Debye temperature": 205}, "minus_measured": {"longitudinal speed of sound": -0.03, "transverse speed of sound": -0.02, "Debye temperature": -20}}, {"method": "BLYP, from the elastic constants", "program": "our DFT code", "structure_from": "BLYP", "calculation": "Christoffel's equation for sound", "values": {"longitudinal speed of sound": 3.24, "transverse speed of sound": 1.86, "Debye temperature": 201}, "minus_measured": {"longitudinal speed of sound": -0.04, "transverse speed of sound": -0.03, "Debye temperature": -24}, "vCPU_hours": 0.0022, "longest_run": "Our DFT code, BLYP relaxation in a fixed cell for the elastic constants (2 atoms, 7×7×7 k-mesh, 1 step): 1 s on 4 vCPUs (Intel Xeon)"}, {"method": "PBE, from the elastic constants", "program": "our DFT code", "structure_from": "PBE", "calculation": "Christoffel's equation for sound", "values": {"longitudinal speed of sound": 3.33, "transverse speed of sound": 1.91, "Debye temperature": 208}, "minus_measured": {"longitudinal speed of sound": 0.05, "transverse speed of sound": 0.02, "Debye temperature": -17}, "vCPU_hours": 0.0044, "longest_run": "Our DFT code, PBE relaxation in a fixed cell for the elastic constants (2 atoms, 7×7×7 k-mesh, 1 step): 3 s on 4 vCPUs (Intel Xeon)"}, {"method": "PBEsol, from the elastic constants", "program": "our DFT code", "structure_from": "PBEsol", "calculation": "Christoffel's equation for sound", "values": {"longitudinal speed of sound": 3.39, "transverse speed of sound": 1.93, "Debye temperature": 213}, "minus_measured": {"longitudinal speed of sound": 0.11, "transverse speed of sound": 0.04, "Debye temperature": -12}, "vCPU_hours": 0.0022, "longest_run": "Our DFT code, PBEsol relaxation in a fixed cell for the elastic constants (2 atoms, 7×7×7 k-mesh, 1 step): 1 s on 4 vCPUs (Intel Xeon)"}, {"method": "revPBE, from the elastic constants", "program": "our DFT code", "structure_from": "revPBE", "calculation": "Christoffel's equation for sound", "values": {"longitudinal speed of sound": 3.16, "transverse speed of sound": 1.83, "Debye temperature": 196}, "minus_measured": {"longitudinal speed of sound": -0.12, "transverse speed of sound": -0.06, "Debye temperature": -29}, "vCPU_hours": 0.0033, "longest_run": "Our DFT code, revPBE relaxation in a fixed cell for the elastic constants (2 atoms, 7×7×7 k-mesh, 1 step): 2 s on 4 vCPUs (Intel Xeon)"}, {"method": "RPBE, from the elastic constants", "program": "our DFT code", "structure_from": "RPBE", "calculation": "Christoffel's equation for sound", "values": {"longitudinal speed of sound": 3.18, "transverse speed of sound": 1.84, "Debye temperature": 196}, "minus_measured": {"longitudinal speed of sound": -0.1, "transverse speed of sound": -0.05, "Debye temperature": -29}, "vCPU_hours": 0.0022, "longest_run": "Our DFT code, RPBE relaxation in a fixed cell for the elastic constants (2 atoms, 7×7×7 k-mesh, 1 step): 1 s on 4 vCPUs (Intel Xeon)"}], "GGAs with dispersion forces": [{"method": "BEEF-vdW, from the elastic constants", "program": "VASP 6.6.1", "structure_from": "BEEF-vdW", "calculation": "Christoffel's equation for sound", "values": {"longitudinal speed of sound": 3.38, "transverse speed of sound": 1.98, "Debye temperature": 215}, "minus_measured": {"longitudinal speed of sound": 0.1, "transverse speed of sound": 0.09, "Debye temperature": -10}}, {"method": "optB86b-vdW, from the elastic constants", "program": "VASP 6.6.1", "structure_from": "optB86b-vdW", "calculation": "Christoffel's equation for sound", "values": {"longitudinal speed of sound": 3.5, "transverse speed of sound": 2.02, "Debye temperature": 222}, "minus_measured": {"longitudinal speed of sound": 0.22, "transverse speed of sound": 0.13, "Debye temperature": -3}}, {"method": "optB88-vdW, from the elastic constants", "program": "VASP 6.6.1", "structure_from": "optB88-vdW", "calculation": "Christoffel's equation for sound", "values": {"longitudinal speed of sound": 3.53, "transverse speed of sound": 2.04, "Debye temperature": 224}, "minus_measured": {"longitudinal speed of sound": 0.25, "transverse speed of sound": 0.15, "Debye temperature": -1}}, {"method": "PBE+D3, from the elastic constants", "program": "our DFT code", "structure_from": "PBE+D3", "calculation": "Christoffel's equation for sound", "values": {"longitudinal speed of sound": 3.53, "transverse speed of sound": 2.02, "Debye temperature": 223}, "minus_measured": {"longitudinal speed of sound": 0.25, "transverse speed of sound": 0.13, "Debye temperature": -2}, "vCPU_hours": 0.0067, "longest_run": "Our DFT code, PBE+D3 relaxation in a fixed cell for the elastic constants (2 atoms, 7×7×7 k-mesh, 1 step): 3 s on 4 vCPUs (Intel Xeon)"}, {"method": "rev-vdW-DF2, from the elastic constants", "program": "VASP 6.6.1", "structure_from": "rev-vdW-DF2", "calculation": "Christoffel's equation for sound", "values": {"longitudinal speed of sound": 3.47, "transverse speed of sound": 2.0, "Debye temperature": 221}, "minus_measured": {"longitudinal speed of sound": 0.19, "transverse speed of sound": 0.11, "Debye temperature": -4}}, {"method": "revPBE+D3, from the elastic constants", "program": "our DFT code", "structure_from": "revPBE+D3", "calculation": "Christoffel's equation for sound", "values": {"longitudinal speed of sound": 3.53, "transverse speed of sound": 2.04, "Debye temperature": 225}, "minus_measured": {"longitudinal speed of sound": 0.25, "transverse speed of sound": 0.15, "Debye temperature": 0}, "vCPU_hours": 0.0044, "longest_run": "Our DFT code, revPBE+D3 relaxation in a fixed cell for the elastic constants (2 atoms, 7×7×7 k-mesh, 1 step): 3 s on 4 vCPUs (Intel Xeon)"}, {"method": "rVV10, from the elastic constants", "program": "VASP 6.6.1", "structure_from": "rVV10", "calculation": "Christoffel's equation for sound", "values": {"longitudinal speed of sound": 3.56, "transverse speed of sound": 2.0, "Debye temperature": 221}, "minus_measured": {"longitudinal speed of sound": 0.28, "transverse speed of sound": 0.11, "Debye temperature": -4}}, {"method": "vdW-DF-cx, from the elastic constants", "program": "VASP 6.6.1", "structure_from": "vdW-DF-cx", "calculation": "Christoffel's equation for sound", "values": {"longitudinal speed of sound": 3.42, "transverse speed of sound": 1.99, "Debye temperature": 217}, "minus_measured": {"longitudinal speed of sound": 0.14, "transverse speed of sound": 0.1, "Debye temperature": -8}}, {"method": "vdW-DF2, from the elastic constants", "program": "VASP 6.6.1", "structure_from": "vdW-DF2", "calculation": "Christoffel's equation for sound", "values": {"longitudinal speed of sound": 3.5, "transverse speed of sound": 2.01, "Debye temperature": 219}, "minus_measured": {"longitudinal speed of sound": 0.22, "transverse speed of sound": 0.12, "Debye temperature": -6}}, {"method": "vdW-DF3-opt2, from the elastic constants", "program": "VASP 6.6.1", "structure_from": "vdW-DF3-opt2", "calculation": "Christoffel's equation for sound", "values": {"longitudinal speed of sound": 3.51, "transverse speed of sound": 2.02, "Debye temperature": 223}, "minus_measured": {"longitudinal speed of sound": 0.23, "transverse speed of sound": 0.13, "Debye temperature": -2}}], "meta-GGAs": [{"method": "LAK, from the elastic constants", "program": "VASP 6.6.1", "structure_from": "LAK", "calculation": "Christoffel's equation for sound", "values": {"longitudinal speed of sound": 3.66, "transverse speed of sound": 2.15, "Debye temperature": 239}, "minus_measured": {"longitudinal speed of sound": 0.38, "transverse speed of sound": 0.26, "Debye temperature": 14}}, {"method": "MS2, from the elastic constants", "program": "VASP 6.6.1", "structure_from": "MS2", "calculation": "Christoffel's equation for sound", "values": {"longitudinal speed of sound": 3.55, "transverse speed of sound": 2.04, "Debye temperature": 227}, "minus_measured": {"longitudinal speed of sound": 0.27, "transverse speed of sound": 0.15, "Debye temperature": 2}}, {"method": "OFR2, from the elastic constants", "program": "VASP 6.6.1", "structure_from": "OFR2", "calculation": "Christoffel's equation for sound", "values": {"longitudinal speed of sound": 3.6, "transverse speed of sound": 2.06, "Debye temperature": 230}, "minus_measured": {"longitudinal speed of sound": 0.32, "transverse speed of sound": 0.17, "Debye temperature": 5}}, {"method": "revTPSS, from the elastic constants", "program": "VASP 6.6.1", "structure_from": "revTPSS", "calculation": "Christoffel's equation for sound", "values": {"longitudinal speed of sound": 3.35, "transverse speed of sound": 1.95, "Debye temperature": 214}, "minus_measured": {"longitudinal speed of sound": 0.07, "transverse speed of sound": 0.06, "Debye temperature": -11}}, {"method": "r²SCAN+D3, from the elastic constants", "program": "our DFT code", "structure_from": "r²SCAN+D3", "calculation": "Christoffel's equation for sound", "values": {"longitudinal speed of sound": 3.63, "transverse speed of sound": 2.1, "Debye temperature": 233}, "minus_measured": {"longitudinal speed of sound": 0.35, "transverse speed of sound": 0.21, "Debye temperature": 8}, "vCPU_hours": 0.0067, "longest_run": "Our DFT code, r²SCAN+D3 relaxation in a fixed cell for the elastic constants (2 atoms, 7×7×7 k-mesh, 1 step): 3 s on 4 vCPUs (Intel Xeon)"}, {"method": "r²SCAN+D4, from the elastic constants", "program": "our DFT code", "structure_from": "r²SCAN+D4", "calculation": "Christoffel's equation for sound", "values": {"longitudinal speed of sound": 3.57, "transverse speed of sound": 2.07, "Debye temperature": 229}, "minus_measured": {"longitudinal speed of sound": 0.29, "transverse speed of sound": 0.18, "Debye temperature": 4}, "vCPU_hours": 0.0078, "longest_run": "Our DFT code, r²SCAN+D4 relaxation in a fixed cell for the elastic constants (2 atoms, 7×7×7 k-mesh, 1 step): 3 s on 4 vCPUs (Intel Xeon)"}, {"method": "r²SCAN+rVV10, from the elastic constants", "program": "our DFT code", "structure_from": "r²SCAN+rVV10", "calculation": "Christoffel's equation for sound", "values": {"longitudinal speed of sound": 3.62, "transverse speed of sound": 2.09, "Debye temperature": 232}, "minus_measured": {"longitudinal speed of sound": 0.34, "transverse speed of sound": 0.2, "Debye temperature": 7}, "vCPU_hours": 0.0089, "longest_run": "Our DFT code, r²SCAN+rVV10 relaxation in a fixed cell for the elastic constants (2 atoms, 7×7×7 k-mesh, 1 step): 4 s on 4 vCPUs (Intel Xeon)"}, {"method": "r²SCAN, from the elastic constants", "program": "our DFT code", "structure_from": "r²SCAN", "calculation": "Christoffel's equation for sound", "values": {"longitudinal speed of sound": 3.53, "transverse speed of sound": 2.04, "Debye temperature": 225}, "minus_measured": {"longitudinal speed of sound": 0.25, "transverse speed of sound": 0.15, "Debye temperature": 0}, "vCPU_hours": 0.0044, "longest_run": "Our DFT code, r²SCAN relaxation in a fixed cell for the elastic constants (2 atoms, 7×7×7 k-mesh, 1 step): 2 s on 4 vCPUs (Intel Xeon)"}, {"method": "r²SCAN, from the elastic constants", "program": "VASP 6.6.1", "structure_from": "r²SCAN", "calculation": "Christoffel's equation for sound", "values": {"longitudinal speed of sound": 3.51, "transverse speed of sound": 2.04, "Debye temperature": 225}, "minus_measured": {"longitudinal speed of sound": 0.23, "transverse speed of sound": 0.15, "Debye temperature": 0}}, {"method": "SCAN, from the elastic constants", "program": "VASP 6.6.1", "structure_from": "SCAN", "calculation": "Christoffel's equation for sound", "values": {"longitudinal speed of sound": 3.57, "transverse speed of sound": 2.12, "Debye temperature": 235}, "minus_measured": {"longitudinal speed of sound": 0.29, "transverse speed of sound": 0.23, "Debye temperature": 10}}], "hybrid functionals": [{"method": "B3LYP, from the polycrystal's moduli", "program": "our DFT code", "structure_from": "B3LYP", "calculation": "small strains in a hybrid", "notes": ["Our DFT code strained the relaxed crystal in B3LYP. Its stresses are corrected for a coarse k-mesh by runs of r²SCAN."], "values": {"Debye temperature": 210}, "minus_measured": {"Debye temperature": -15}, "vCPU_hours": 0.04, "longest_run": "Our DFT code, r²SCAN relaxation in a fixed cell for the elastic constants (2 atoms, 7×7×7 k-mesh, 1 step): 4 s on 4 vCPUs (AMD EPYC)"}, {"method": "HSE06+D3, from the polycrystal's moduli", "program": "our DFT code", "structure_from": "HSE06+D3", "calculation": "small strains in HSE06", "notes": ["Our DFT code strained the relaxed crystal in HSE06+D3. Its stresses are corrected for a coarse k-mesh by runs of r²SCAN+rVV10."], "values": {"Debye temperature": 237}, "minus_measured": {"Debye temperature": 12}, "vCPU_hours": 0.061, "longest_run": "Our DFT code, HSE06+D3 relaxation in a fixed cell for the elastic constants (2 atoms, 4×4×4 k-mesh, 1 step): 7 s on 16 vCPUs (Intel Xeon)"}, {"method": "HSE06, from the polycrystal's moduli", "program": "our DFT code", "structure_from": "HSE06", "calculation": "small strains in HSE06", "notes": ["Our DFT code strained the relaxed crystal in HSE06. Its stresses are corrected for a coarse k-mesh by runs of r²SCAN."], "values": {"Debye temperature": 215}, "minus_measured": {"Debye temperature": -10}, "vCPU_hours": 0.058, "longest_run": "Our DFT code, HSE06 relaxation in a fixed cell for the elastic constants (2 atoms, 4×4×4 k-mesh, 1 step): 5 s on 16 vCPUs (Intel Xeon)"}, {"method": "HSEsol, from the polycrystal's moduli", "program": "our DFT code", "structure_from": "HSEsol", "calculation": "small strains in a hybrid", "notes": ["Our DFT code strained the relaxed crystal in HSEsol. Its stresses are corrected for a coarse k-mesh by runs of r²SCAN."], "values": {"Debye temperature": 220}, "minus_measured": {"Debye temperature": -5}, "vCPU_hours": 0.057, "longest_run": "Our DFT code, r²SCAN relaxation in a fixed cell for the elastic constants (2 atoms, 7×7×7 k-mesh, 1 step): 5 s on 4 vCPUs (AMD EPYC)"}, {"method": "PBE0, from the polycrystal's moduli", "program": "our DFT code", "structure_from": "PBE0", "calculation": "small strains in a hybrid", "notes": ["Our DFT code strained the relaxed crystal in PBE0. Its stresses are corrected for a coarse k-mesh by runs of r²SCAN."], "values": {"Debye temperature": 216}, "minus_measured": {"Debye temperature": -9}, "vCPU_hours": 0.046, "longest_run": "Our DFT code, r²SCAN relaxation in a fixed cell for the elastic constants (2 atoms, 7×7×7 k-mesh, 1 step): 5 s on 4 vCPUs (AMD EPYC)"}, {"method": "r²SCAN0, from the polycrystal's moduli", "program": "our DFT code", "structure_from": "r²SCAN0", "calculation": "small strains in a hybrid", "notes": ["Our DFT code strained the relaxed crystal in r²SCAN0. Its stresses are corrected for a coarse k-mesh by runs of r²SCAN."], "values": {"Debye temperature": 227}, "minus_measured": {"Debye temperature": 2}, "vCPU_hours": 0.083, "longest_run": "Our DFT code, r²SCAN0 relaxation in a fixed cell for the elastic constants (2 atoms, 4×4×4 k-mesh, 1 step): 7 s on 16 vCPUs (Intel Xeon)"}, {"method": "r²SCANh, from the polycrystal's moduli", "program": "our DFT code", "structure_from": "r²SCANh", "calculation": "small strains in a hybrid", "notes": ["Our DFT code strained the relaxed crystal in r²SCANh. Its stresses are corrected for a coarse k-mesh by runs of r²SCAN."], "values": {"Debye temperature": 226}, "minus_measured": {"Debye temperature": 1}, "vCPU_hours": 0.063, "longest_run": "Our DFT code, r²SCANh relaxation in a fixed cell for the elastic constants (2 atoms, 4×4×4 k-mesh, 1 step): 6 s on 16 vCPUs (Intel Xeon)"}]}, "notes_on_the_results": {"notes_on_several_methods": [{"methods": ["LAK, from the elastic constants", "MS2, from the elastic constants", "OFR2, from the elastic constants", "revTPSS, from the elastic constants", "r²SCAN, from the elastic constants in VASP 6.6.1, on the structure from r²SCAN", "SCAN, from the elastic constants"]}]}}